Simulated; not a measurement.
{"formula": "AuCl3", "space_group": "P2_1/c", "property": "formation and cohesive energy", "units": {"formation energy": "eV per atom", "cohesive energy": "eV per atom"}, "notes": ["A measured enthalpy of formation is usually for about 298 K, and from the elements in their standard states. It includes zero-point motion and the heat that the compound and its elements take up from 0 K, which a calculated formation energy leaves out.", "The measured volume is a single paper's, mostly at room temperature, and other papers' can differ from it by 1 or 2%.", "The starting structure is a measured one from the Crystallography Open Database, with 16 atoms in the primitive cell.", "A method without structure_from relaxed the crystal itself. Its time sums all of its runs on this crystal, with any search of magnetic orders. A method with structure_from starts from that ground state, whose runs its time leaves out, and so does one with relaxed_again_from, which then relaxes the crystal by its own method. Runs on elements and free atoms, which many crystals share, are mostly left out too. Machines differ, so like runs' times can differ severalfold. K-points are counted before symmetry."], "caution": "Some of these results are doubtful; see the notes after them.", "measured": [{"quantity": "enthalpy of formation", "value": -0.3, "conditions": "at 298 K, taken here to be of the form with space group P2_1/c", "source": "quoted by Stevanović et al., Physical Review B, 2012"}, {"quantity": "cohesive energy", "value": 2.19, "conditions": "as an enthalpy, which we made from the first enthalpy of formation above and the elements' measured enthalpies of atomisation at 298 K", "source": "for the elements, Li, A Compendium of Geochemistry, 2000, Table I-2, mostly from the NBS tables of 1982; Cox et al., CODATA Key Values for Thermodynamics, 1989", "remark": "Vibrations, and the free atoms' spin–orbit coupling, usually put such a value below the cohesive energy that is calculated without them, most of all with light or with heavy elements."}], "calculated": {"learned potentials": [{"method": "MACE-MPA-0 (a learned potential that was trained on PBE), at its own relaxed structure and not DFT's", "program": "UPET 0.3.1; MACE 0.3.16; ASE 3.30", "values": {"formation energy": -0.257}, "minus_measured": {"formation energy": 0.043}, "vCPU_hours": 0.39, "longest_run": "The learned potentials MACE-MPA-0, PET-MAD, PET-OMat and PET-OMATPES, relaxation in each (32 atoms): 65 s on 4 vCPUs (AMD EPYC)", "time_is_shared_with": ["PET-MAD", "PET-OMATPES", "PET-OMat"]}, {"method": "PET-MAD (a learned potential that was trained on r²SCAN), at its own relaxed structure and not DFT's", "program": "UPET 0.3.1; MACE 0.3.16; ASE 3.30", "values": {"formation energy": -0.402}, "minus_measured": {"formation energy": -0.102}, "vCPU_hours": 0.39, "longest_run": "The learned potentials MACE-MPA-0, PET-MAD, PET-OMat and PET-OMATPES, relaxation in each (32 atoms): 65 s on 4 vCPUs (AMD EPYC)", "time_is_shared_with": ["PET-OMATPES", "PET-OMat", "MACE-MPA-0"]}, {"method": "PET-OMat (a learned potential that was trained on PBE), at its own relaxed structure and not DFT's", "program": "UPET 0.3.1; MACE 0.3.16; ASE 3.30", "values": {"formation energy": -0.283}, "minus_measured": {"formation energy": 0.017}, "vCPU_hours": 0.39, "longest_run": "The learned potentials MACE-MPA-0, PET-MAD, PET-OMat and PET-OMATPES, relaxation in each (32 atoms): 65 s on 4 vCPUs (AMD EPYC)", "time_is_shared_with": ["PET-MAD", "PET-OMATPES", "MACE-MPA-0"]}, {"method": "PET-OMATPES (a learned potential that was trained on r²SCAN), at its own relaxed structure and not DFT's", "program": "UPET 0.3.1; MACE 0.3.16; ASE 3.30", "values": {"formation energy": -0.405}, "minus_measured": {"formation energy": -0.105}, "vCPU_hours": 0.39, "longest_run": "The learned potentials MACE-MPA-0, PET-MAD, PET-OMat and PET-OMATPES, relaxation in each (32 atoms): 65 s on 4 vCPUs (AMD EPYC)", "time_is_shared_with": ["PET-MAD", "PET-OMat", "MACE-MPA-0"]}], "the local density approximation": [{"method": "LDA", "program": "our DFT code", "notes": ["Its PAW files were made for PBE, and in tests two programs' LDA formation energies typically differed by 0.01 eV per atom, and by 0.02 in oxides."], "values": {"formation energy": -0.456}, "minus_measured": {"formation energy": -0.156}, "volume_above_measured_percent": -11.3, "vCPU_hours": 0.3, "longest_run": "Our DFT code, LDA relaxation (16 atoms, 32 k-points, 11 steps): 34 s on 4 vCPUs (AMD EPYC)"}], "GGAs": [{"method": "BLYP", "program": "our DFT code", "caution": "Some of these results are doubtful; see the notes after them.", "values": {"formation energy": -0.351}, "minus_measured": {"formation energy": -0.051}, "volume_above_measured_percent": 275.4, "vCPU_hours": 1.1, "longest_run": "Our DFT code, BLYP relaxation (16 atoms, 20 k-points, 26 steps): 3.2 min on 4 vCPUs (AMD EPYC)"}, {"method": "PBE", "program": "VASP 6.6.1", "caution": "Some of these results are doubtful; see the notes after them.", "values": {"formation energy": -0.322}, "minus_measured": {"formation energy": -0.022}, "volume_above_measured_percent": 27.3}, {"method": "PBE", "program": "our DFT code", "caution": "Some of these results are doubtful; see the notes after them.", "values": {"formation energy": -0.332}, "minus_measured": {"formation energy": -0.032}, "volume_above_measured_percent": 28.0, "vCPU_hours": 0.3, "longest_run": "Our DFT code, PBE relaxation (16 atoms, 20 k-points, 14 steps): 50 s on 4 vCPUs (AMD EPYC)"}, {"method": "PBEsol", "program": "our DFT code", "values": {"formation energy": -0.328}, "minus_measured": {"formation energy": -0.028}, "volume_above_measured_percent": 2.8, "vCPU_hours": 0.29, "longest_run": "Our DFT code, PBEsol relaxation (16 atoms, 20 k-points, 11 steps): 31 s on 4 vCPUs (AMD EPYC)"}, {"method": "PBEsol", "program": "VASP 6.6.1", "values": {"formation energy": -0.319}, "minus_measured": {"formation energy": -0.019}, "volume_above_measured_percent": 3.0}, {"method": "revPBE", "program": "our DFT code", "caution": "Some of these results are doubtful; see the notes after them.", "values": {"formation energy": -0.309}, "minus_measured": {"formation energy": -0.009}, "volume_above_measured_percent": 96.9, "vCPU_hours": 0.39, "longest_run": "Our DFT code, revPBE relaxation (16 atoms, 20 k-points, 22 steps): 1.7 min on 4 vCPUs (AMD EPYC)"}, {"method": "RPBE", "program": "our DFT code", "caution": "Some of these results are doubtful; see the notes after them.", "values": {"formation energy": -0.328}, "minus_measured": {"formation energy": -0.028}, "volume_above_measured_percent": 66.7, "vCPU_hours": 0.35, "longest_run": "Our DFT code, RPBE relaxation (16 atoms, 20 k-points, 19 steps): 68 s on 4 vCPUs (AMD EPYC)"}], "GGAs with dispersion forces": [{"method": "BEEF-vdW", "program": "VASP 6.6.1", "values": {"formation energy": -0.39}, "minus_measured": {"formation energy": -0.09}, "volume_above_measured_percent": 17.5}, {"method": "optB86b-vdW", "program": "VASP 6.6.1", "values": {"formation energy": -0.428}, "minus_measured": {"formation energy": -0.128}, "volume_above_measured_percent": -2.7}, {"method": "optB88-vdW", "program": "VASP 6.6.1", "values": {"formation energy": -0.452}, "minus_measured": {"formation energy": -0.152}, "volume_above_measured_percent": -2.0}, {"method": "PBE+D3", "program": "our DFT code", "values": {"formation energy": -0.353}, "minus_measured": {"formation energy": -0.053}, "volume_above_measured_percent": -0.5, "vCPU_hours": 0.19, "longest_run": "Our DFT code, PBE+D3 relaxation (16 atoms, 20 k-points, 8 steps): 22 s on 4 vCPUs (AMD EPYC)"}, {"method": "rev-vdW-DF2", "program": "VASP 6.6.1", "values": {"formation energy": -0.397}, "minus_measured": {"formation energy": -0.097}, "volume_above_measured_percent": -1.8}, {"method": "revPBE+D3", "program": "our DFT code", "values": {"formation energy": -0.307}, "minus_measured": {"formation energy": -0.007}, "volume_above_measured_percent": -3.3, "vCPU_hours": 0.21, "longest_run": "Our DFT code, revPBE+D3 relaxation (16 atoms, 20 k-points, 9 steps): 26 s on 4 vCPUs (AMD EPYC)"}, {"method": "rVV10", "program": "VASP 6.6.1", "values": {"formation energy": -0.429}, "minus_measured": {"formation energy": -0.129}, "volume_above_measured_percent": -3.3}, {"method": "vdW-DF-cx", "program": "VASP 6.6.1", "values": {"formation energy": -0.381}, "minus_measured": {"formation energy": -0.081}, "volume_above_measured_percent": -0.5}, {"method": "vdW-DF2", "program": "VASP 6.6.1", "values": {"formation energy": -0.469}, "minus_measured": {"formation energy": -0.169}, "volume_above_measured_percent": 7.2}, {"method": "vdW-DF3-opt2", "program": "VASP 6.6.1", "values": {"formation energy": -0.423}, "minus_measured": {"formation energy": -0.123}, "volume_above_measured_percent": -4.1}, {"method": "BEEF-vdW, with its ensemble's spread", "program": "VASP 6.6.1", "relaxed_again_from": "r²SCAN+rVV10", "uncertainty_of_the_calculation": {"formation energy": 0.16}, "values": {"formation energy": -0.39}, "minus_measured": {"formation energy": -0.09}}], "meta-GGAs": [{"method": "LAK", "program": "VASP 6.6.1", "values": {"formation energy": -0.516}, "minus_measured": {"formation energy": -0.216}, "volume_above_measured_percent": 0.5}, {"method": "MS2", "program": "VASP 6.6.1", "values": {"formation energy": -0.291}, "minus_measured": {"formation energy": 0.009}, "volume_above_measured_percent": 10.4}, {"method": "revTPSS", "program": "VASP 6.6.1", "notes": ["In our tests this functional took one or more elements, which it isn't run on, to energies that seem too low by over 0.1 eV per atom. A compound could do the same."], "caution": "Some of these results are doubtful; see the notes after them.", "values": {"formation energy": -0.227}, "minus_measured": {"formation energy": 0.073}, "volume_above_measured_percent": 46.5}, {"method": "r²SCAN", "program": "our DFT code", "values": {"formation energy": -0.417, "cohesive energy": 2.25}, "minus_measured": {"formation energy": -0.117, "cohesive energy": 0.06}, "volume_above_measured_percent": 4.4, "vCPU_hours": 0.45, "longest_run": "Our DFT code, r²SCAN relaxation (16 atoms, 90 k-points, 2 steps): 41 s on 16 vCPUs (Intel Xeon)"}, {"method": "r²SCAN", "program": "VASP 6.6.1", "values": {"formation energy": -0.407, "cohesive energy": 2.21}, "minus_measured": {"formation energy": -0.107, "cohesive energy": 0.02}, "volume_above_measured_percent": 4.2}, {"method": "r²SCAN", "program": "ABINIT 10.8.3", "values": {"formation energy": -0.385}, "minus_measured": {"formation energy": -0.085}, "volume_above_measured_percent": 3.8}, {"method": "r²SCAN+D3", "program": "our DFT code", "values": {"formation energy": -0.442}, "minus_measured": {"formation energy": -0.142}, "volume_above_measured_percent": -2.4, "vCPU_hours": 0.44, "longest_run": "Our DFT code, r²SCAN+D3 relaxation (16 atoms, 18 k-points, 4 steps): 24 s on 16 vCPUs (Intel Xeon)"}, {"method": "r²SCAN+D4", "program": "our DFT code", "values": {"formation energy": -0.447}, "minus_measured": {"formation energy": -0.147}, "volume_above_measured_percent": -1.1, "vCPU_hours": 0.4, "longest_run": "Our DFT code, r²SCAN+D4 relaxation (16 atoms, 18 k-points, 5 steps): 26 s on 16 vCPUs (Intel Xeon)"}, {"method": "r²SCAN+rVV10", "program": "our DFT code", "values": {"formation energy": -0.455, "cohesive energy": 2.39}, "minus_measured": {"formation energy": -0.155, "cohesive energy": 0.2}, "volume_above_measured_percent": -4.4, "vCPU_hours": 0.33, "longest_run": "Our DFT code, r²SCAN+rVV10 single point (16 atoms, 20 k-points, spin-polarised): 16 s on 4 vCPUs (AMD EPYC)"}, {"method": "r²SCAN-L", "program": "VASP 6.6.1", "notes": ["In our tests this functional took one or more elements, which it isn't run on, to energies that seem too low by over 0.1 eV per atom. A compound could do the same."], "values": {"formation energy": -0.407}, "minus_measured": {"formation energy": -0.107}, "volume_above_measured_percent": 3.1}, {"method": "SCAN", "program": "VASP 6.6.1", "values": {"formation energy": -0.459}, "minus_measured": {"formation energy": -0.159}, "volume_above_measured_percent": 1.8}, {"method": "r²SCAN+rVV10, corrected for spin–orbit coupling", "program": "our DFT code", "structure_from": "r²SCAN+rVV10", "spin_orbit_shift_from": {"formation energy": "r²SCAN+rVV10+SOC in our DFT code", "cohesive energy": "r²SCAN+rVV10+SOC in our DFT code"}, "values": {"formation energy": -0.468}, "minus_measured": {"formation energy": -0.168}, "vCPU_hours": 0.08, "longest_run": "Our DFT code, r²SCAN+rVV10+SOC single point with band energies (16 atoms, 18 k-points, bands at 14 k-points): 18 s on 16 vCPUs (AMD EPYC)"}, {"method": "r²SCAN, corrected for spin–orbit coupling", "program": "our DFT code", "structure_from": "r²SCAN", "spin_orbit_shift_from": {"formation energy": "r²SCAN+SOC in our DFT code", "cohesive energy": "r²SCAN+SOC in our DFT code"}, "values": {"formation energy": -0.432}, "minus_measured": {"formation energy": -0.132}, "vCPU_hours": 0.053, "longest_run": "Our DFT code, r²SCAN+SOC single point with band energies (16 atoms, 20 k-points, bands at 14 k-points): 12 s on 16 vCPUs (AMD EPYC)"}], "hybrid functionals": [{"method": "B3LYP", "program": "our DFT code", "caution": "Some of these results are doubtful; see the notes after them.", "values": {"formation energy": -0.336}, "minus_measured": {"formation energy": -0.036}, "volume_above_measured_percent": 115.0, "vCPU_hours": 1.8, "longest_run": "Our DFT code, B3LYP relaxation (16 atoms, 12 k-points, 22 steps): 3.8 min on 16 vCPUs (AMD EPYC)"}, {"method": "HSE06", "program": "our DFT code", "caution": "Some of these results are doubtful; see the notes after them.", "values": {"formation energy": -0.312}, "minus_measured": {"formation energy": -0.012}, "volume_above_measured_percent": 25.1, "vCPU_hours": 1.3, "longest_run": "Our DFT code, HSE06 relaxation (16 atoms, 12 k-points, 9 steps): 51 s on 16 vCPUs (AMD EPYC)"}, {"method": "HSE06", "program": "VASP 6.6.1", "caution": "Some of these results are doubtful; see the notes after them.", "values": {"formation energy": -0.297}, "minus_measured": {"formation energy": 0.003}, "volume_above_measured_percent": 25.7}, {"method": "HSE06+D3", "program": "our DFT code", "values": {"formation energy": -0.313}, "minus_measured": {"formation energy": -0.013}, "volume_above_measured_percent": -2.6, "vCPU_hours": 1.4, "longest_run": "Our DFT code, HSE06+D3 relaxation (16 atoms, 20 k-points, 8 steps): 90 s on 16 vCPUs (Intel Xeon)"}, {"method": "HSEsol", "program": "our DFT code", "values": {"formation energy": -0.313}, "minus_measured": {"formation energy": -0.013}, "volume_above_measured_percent": 6.8, "vCPU_hours": 2.5, "longest_run": "Our DFT code, HSEsol relaxation (16 atoms, 12 k-points, 8 steps): 5.7 min on 16 vCPUs (AMD EPYC)"}, {"method": "PBE0", "program": "our DFT code", "caution": "Some of these results are doubtful; see the notes after them.", "values": {"formation energy": -0.312}, "minus_measured": {"formation energy": -0.012}, "volume_above_measured_percent": 25.6, "vCPU_hours": 1.7, "longest_run": "Our DFT code, PBE0 relaxation (16 atoms, 12 k-points, 11 steps): 3.3 min on 16 vCPUs (Intel Xeon)"}, {"method": "r²SCAN0", "program": "our DFT code", "values": {"formation energy": -0.379}, "minus_measured": {"formation energy": -0.079}, "volume_above_measured_percent": 6.0, "vCPU_hours": 0.88, "longest_run": "Our DFT code, r²SCAN0 relaxation (16 atoms, 12 k-points, 9 steps): 62 s on 16 vCPUs (AMD EPYC)"}, {"method": "r²SCANh", "program": "our DFT code", "values": {"formation energy": -0.401}, "minus_measured": {"formation energy": -0.101}, "volume_above_measured_percent": 5.2, "vCPU_hours": 0.79, "longest_run": "Our DFT code, r²SCANh relaxation (16 atoms, 12 k-points, 7 steps): 48 s on 16 vCPUs (Intel Xeon)"}, {"method": "HSE06, corrected for spin–orbit coupling", "program": "our DFT code", "structure_from": "HSE06", "spin_orbit_shift_from": {"formation energy": "r²SCAN+SOC in our DFT code"}, "caution": "Some of these results are doubtful; see the notes after them.", "values": {"formation energy": -0.328}, "minus_measured": {"formation energy": -0.028}, "vCPU_hours": 1.1, "longest_run": "Our DFT code, HSE06+SOC single point with band energies (16 atoms, 10 k-points, bands at 2 k-points): 1.8 min on 32 vCPUs (AMD EPYC)"}], "the RPA": [{"method": "RPA", "program": "VASP 6.6.1", "structure_from": "r²SCAN+rVV10", "uncertainty_of_the_calculation": {"formation energy": 0.03, "cohesive energy": 0.06}, "notes": ["The RPA's orbitals, r²SCAN's and not PBEsol's, were chosen here partly because they matched measured energies and volumes slightly better, in tests that may have included this crystal."], "values": {"formation energy": -0.28, "cohesive energy": 1.98}, "minus_measured": {"formation energy": 0.02, "cohesive energy": -0.21}}], "quantum Monte Carlo and coupled clusters": [{"method": "diffusion Monte Carlo", "program": "QMCPACK 4.4.0; Quantum ESPRESSO 7.5", "structure_from": "r²SCAN+rVV10", "uncertainty_of_the_calculation": {"cohesive energy": 0.09}, "notes": ["In our tests, compounds of Cu, Ag and Au were bound too weakly, by up to 0.6 eV for each such atom, so the cohesive energy of AuCl₃ may be up to 0.15 eV per atom too low, beyond its error."], "values": {"cohesive energy": 2.02}, "minus_measured": {"cohesive energy": -0.17}}]}, "without_a_value": [{"methods": ["AM05 in VASP"], "why": "It ran, and gave no value of this that we count. Its report says: Elemental Cl couldn't be calculated in AM05, so there is no formation energy."}, {"methods": ["OFR2 in VASP"], "why": "Our set-up doesn't run it."}, {"methods": ["AFQMC on cohesion"], "why": "Our set-up doesn't run it: Its cell has over 96 electrons to be walked, which is too many for the memory that a run is given here, in the larger basis that a cohesive energy needs."}], "notes_on_the_results": {"notes_on_several_methods": [{"methods": ["BLYP", "PBE", "revPBE", "RPBE", "revTPSS", "B3LYP"], "note": "Its relaxation moved far from the starting structure, so its bonding may differ from the real crystal's."}, {"methods": ["BLYP", "PBE", "revPBE", "RPBE", "revTPSS", "B3LYP", "HSE06", "PBE0", "HSE06, corrected for spin–orbit coupling"], "note": "Its layers, chains or molecules are all but unbound in this functional, so its volume probably depends on where the relaxation stopped."}]}}